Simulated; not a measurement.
{"formula": "Zr2Co", "space_group": "I4/mcm", "property": "cell", "units": {"volume": "Å³ per atom", "a": "Å", "c": "Å"}, "notes": ["The measured volume is a single paper's, mostly at room temperature, and other papers' can differ from it by 1 or 2%.", "A calculated cell leaves out zero-point and thermal expansion, unless its method names them.", "The starting structure is a measured one from the Crystallography Open Database, with 6 atoms in the primitive cell.", "Each ground state has the lowest of a few collinear magnetic orders, which needn't be the real crystal's.", "A method without structure_from relaxed the crystal itself. Its time sums all of its runs on this crystal, with any search of magnetic orders. A method with structure_from starts from that ground state, whose runs its time leaves out, and so does one with relaxed_again_from, which then relaxes the crystal by its own method. Runs on elements and free atoms, which many crystals share, are mostly left out too. Machines differ, so like runs' times can differ severalfold. K-points are counted before symmetry."], "measured": [{"quantity": "volume", "value": 18.62, "conditions": "at an unlisted temperature", "source": "Havinga et al., Journal of the Less-Common Metals 27, 169, 1972; COD 1524514"}, {"quantity": "a", "value": 6.364, "conditions": "at an unlisted temperature", "source": "Havinga et al., Journal of the Less-Common Metals 27, 169, 1972; COD 1524514"}, {"quantity": "c", "value": 5.518, "conditions": "at an unlisted temperature", "source": "Havinga et al., Journal of the Less-Common Metals 27, 169, 1972; COD 1524514"}], "calculated": {"learned potentials": [{"method": "MACE-MPA-0 (a learned potential that was trained on PBE), at its own relaxed structure and not DFT's", "program": "UPET 0.3.1; MACE 0.3.16; ASE 3.30", "calculation": "a look by learned potentials", "values": {"volume": 18.47}, "minus_measured": {"volume": -0.15}, "vCPU_hours": 0.16, "longest_run": "The learned potentials MACE-MPA-0, PET-MAD, PET-OMat and PET-OMATPES, relaxation in each (2 atoms): 22 s on 4 vCPUs (AMD EPYC)", "time_is_shared_with": ["PET-OMATPES", "PET-OMat"]}, {"method": "PET-OMat (a learned potential that was trained on PBE), at its own relaxed structure and not DFT's", "program": "UPET 0.3.1; MACE 0.3.16; ASE 3.30", "calculation": "a look by learned potentials", "values": {"volume": 18.5}, "minus_measured": {"volume": -0.12}, "vCPU_hours": 0.16, "longest_run": "The learned potentials MACE-MPA-0, PET-MAD, PET-OMat and PET-OMATPES, relaxation in each (2 atoms): 22 s on 4 vCPUs (AMD EPYC)", "time_is_shared_with": ["PET-OMATPES", "MACE-MPA-0"]}, {"method": "PET-OMATPES (a learned potential that was trained on r²SCAN), at its own relaxed structure and not DFT's", "program": "UPET 0.3.1; MACE 0.3.16; ASE 3.30", "calculation": "a look by learned potentials", "values": {"volume": 18.34}, "minus_measured": {"volume": -0.28}, "vCPU_hours": 0.16, "longest_run": "The learned potentials MACE-MPA-0, PET-MAD, PET-OMat and PET-OMATPES, relaxation in each (2 atoms): 22 s on 4 vCPUs (AMD EPYC)", "time_is_shared_with": ["PET-OMat", "MACE-MPA-0"]}], "the local density approximation": [{"method": "LDA", "program": "our DFT code", "values": {"volume": 17.09, "a": 6.206, "c": 5.323}, "minus_measured": {"volume": -1.53, "a": -0.158, "c": -0.195}, "volume_above_measured_percent": -8.3, "magnetic_order": "none", "vCPU_hours": 0.15, "longest_run": "Our DFT code, LDA single point with band energies (6 atoms, 8×8×8 k-mesh, bands at 216 k-points): 20 s on 4 vCPUs (Intel Xeon)"}], "GGAs": [{"method": "BLYP", "program": "our DFT code", "values": {"volume": 19.2, "a": 6.374, "c": 5.671}, "minus_measured": {"volume": 0.58, "a": 0.01, "c": 0.153}, "volume_above_measured_percent": 3.1, "magnetic_order": "none", "vCPU_hours": 0.16, "longest_run": "Our DFT code, BLYP single point with band energies (6 atoms, 360 k-points, bands at 197 k-points): 20 s on 4 vCPUs (Intel Xeon)"}, {"method": "PBE", "program": "VASP 6.6.1", "values": {"volume": 18.45, "a": 6.329, "c": 5.526}, "minus_measured": {"volume": -0.17, "a": -0.035, "c": 0.008}, "volume_above_measured_percent": -1.0, "magnetic_order": "none"}, {"method": "PBE", "program": "our DFT code", "values": {"volume": 18.44, "a": 6.33, "c": 5.521}, "minus_measured": {"volume": -0.18, "a": -0.034, "c": 0.003}, "volume_above_measured_percent": -1.0, "magnetic_order": "none", "vCPU_hours": 0.16, "longest_run": "Our DFT code, PBE single point with band energies (6 atoms, 8×8×8 k-mesh, bands at 197 k-points): 20 s on 4 vCPUs (Intel Xeon)"}, {"method": "PBEsol", "program": "our DFT code", "values": {"volume": 17.64, "a": 6.26, "c": 5.402}, "minus_measured": {"volume": -0.98, "a": -0.104, "c": -0.116}, "volume_above_measured_percent": -5.3, "magnetic_order": "none", "vCPU_hours": 0.14, "longest_run": "Our DFT code, PBEsol single point with band energies (6 atoms, 8×8×8 k-mesh, bands at 197 k-points): 12 s on 4 vCPUs (AMD EPYC)"}, {"method": "PBEsol", "program": "VASP 6.6.1", "values": {"volume": 17.66, "a": 6.261, "c": 5.407}, "minus_measured": {"volume": -0.96, "a": -0.103, "c": -0.111}, "volume_above_measured_percent": -5.1, "magnetic_order": "none"}, {"method": "revPBE", "program": "our DFT code", "values": {"volume": 18.78, "a": 6.361, "c": 5.57}, "minus_measured": {"volume": 0.16, "a": -0.003, "c": 0.052}, "volume_above_measured_percent": 0.8, "magnetic_order": "none", "vCPU_hours": 0.16, "longest_run": "Our DFT code, revPBE single point with band energies (6 atoms, 360 k-points, bands at 197 k-points): 13 s on 4 vCPUs (AMD EPYC)"}, {"method": "RPBE", "program": "our DFT code", "values": {"volume": 18.92, "a": 6.373, "c": 5.59}, "minus_measured": {"volume": 0.3, "a": 0.009, "c": 0.072}, "volume_above_measured_percent": 1.6, "magnetic_order": "none", "vCPU_hours": 0.19, "longest_run": "Our DFT code, RPBE single point with band energies (6 atoms, 360 k-points, bands at 197 k-points): 20 s on 4 vCPUs (Intel Xeon)"}], "GGAs with dispersion forces": [{"method": "BEEF-vdW", "program": "VASP 6.6.1", "values": {"volume": 18.54, "a": 6.342, "c": 5.532}, "minus_measured": {"volume": -0.08, "a": -0.022, "c": 0.014}, "volume_above_measured_percent": -0.5, "magnetic_order": "none"}, {"method": "optB86b-vdW", "program": "VASP 6.6.1", "values": {"volume": 17.95, "a": 6.287, "c": 5.452}, "minus_measured": {"volume": -0.67, "a": -0.077, "c": -0.066}, "volume_above_measured_percent": -3.6, "magnetic_order": "none"}, {"method": "optB88-vdW", "program": "VASP 6.6.1", "values": {"volume": 18.21, "a": 6.297, "c": 5.51}, "minus_measured": {"volume": -0.41, "a": -0.067, "c": -0.008}, "volume_above_measured_percent": -2.2, "magnetic_order": "none"}, {"method": "PBE+D3", "program": "our DFT code", "values": {"volume": 17.68, "a": 6.271, "c": 5.396}, "minus_measured": {"volume": -0.94, "a": -0.093, "c": -0.122}, "volume_above_measured_percent": -5.1, "magnetic_order": "none", "vCPU_hours": 0.15, "longest_run": "Our DFT code, PBE+D3 single point with band energies (6 atoms, 8×8×8 k-mesh, bands at 197 k-points): 13 s on 4 vCPUs (AMD EPYC)"}, {"method": "rev-vdW-DF2", "program": "VASP 6.6.1", "values": {"volume": 18.0, "a": 6.284, "c": 5.469}, "minus_measured": {"volume": -0.62, "a": -0.08, "c": -0.049}, "volume_above_measured_percent": -3.4, "magnetic_order": "none"}, {"method": "revPBE+D3", "program": "our DFT code", "values": {"volume": 17.38, "a": 6.249, "c": 5.342}, "minus_measured": {"volume": -1.24, "a": -0.115, "c": -0.176}, "volume_above_measured_percent": -6.6, "magnetic_order": "none", "vCPU_hours": 0.15, "longest_run": "Our DFT code, revPBE+D3 single point with band energies (6 atoms, 8×8×8 k-mesh, bands at 197 k-points): 13 s on 4 vCPUs (AMD EPYC)"}, {"method": "rVV10", "program": "VASP 6.6.1", "values": {"volume": 18.71, "a": 6.366, "c": 5.541}, "minus_measured": {"volume": 0.09, "a": 0.002, "c": 0.023}, "volume_above_measured_percent": 0.5, "magnetic_order": "none"}, {"method": "vdW-DF-cx", "program": "VASP 6.6.1", "values": {"volume": 17.73, "a": 6.263, "c": 5.424}, "minus_measured": {"volume": -0.89, "a": -0.101, "c": -0.094}, "volume_above_measured_percent": -4.8, "magnetic_order": "none"}, {"method": "vdW-DF2", "program": "VASP 6.6.1", "values": {"volume": 19.55, "a": 6.43, "c": 5.674}, "minus_measured": {"volume": 0.93, "a": 0.066, "c": 0.156}, "volume_above_measured_percent": 5.0, "magnetic_order": "none"}, {"method": "vdW-DF3-opt2", "program": "VASP 6.6.1", "values": {"volume": 17.94, "a": 6.28, "c": 5.458}, "minus_measured": {"volume": -0.68, "a": -0.084, "c": -0.06}, "volume_above_measured_percent": -3.7, "magnetic_order": "none"}], "meta-GGAs": [{"method": "revTPSS", "program": "VASP 6.6.1", "values": {"volume": 17.88, "a": 6.28, "c": 5.439}, "minus_measured": {"volume": -0.74, "a": -0.084, "c": -0.079}, "volume_above_measured_percent": -4.0, "magnetic_order": "none"}, {"method": "r²SCAN", "program": "our DFT code", "values": {"volume": 18.62, "a": 6.317, "c": 5.598}, "minus_measured": {"volume": 0.0, "a": -0.047, "c": 0.08}, "volume_above_measured_percent": 0.0, "magnetic_order": "antiferromagnetic", "vCPU_hours": 0.83, "longest_run": "Our DFT code, r²SCAN single point (12 atoms, 180 k-points, spin-polarised, light settings): 36 s on 16 vCPUs (Intel Xeon)"}, {"method": "r²SCAN", "program": "VASP 6.6.1", "values": {"volume": 18.62, "a": 6.317, "c": 5.599}, "minus_measured": {"volume": 0.0, "a": -0.047, "c": 0.081}, "volume_above_measured_percent": 0.0, "magnetic_order": "antiferromagnetic"}, {"method": "r²SCAN", "program": "ABINIT 10.8.3", "values": {"volume": 18.46, "a": 6.307, "c": 5.568}, "minus_measured": {"volume": -0.16, "a": -0.057, "c": 0.05}, "volume_above_measured_percent": -0.9, "magnetic_order": "antiferromagnetic, undecided"}, {"method": "r²SCAN+D3", "program": "our DFT code", "values": {"volume": 18.26, "a": 6.284, "c": 5.548}, "minus_measured": {"volume": -0.36, "a": -0.08, "c": 0.03}, "volume_above_measured_percent": -2.0, "magnetic_order": "antiferromagnetic", "vCPU_hours": 1.2, "longest_run": "Our DFT code, r²SCAN+D3 single point (6 atoms, 7×7×7 k-mesh, spin-polarised, light settings): 68 s on 4 vCPUs (AMD EPYC)"}, {"method": "r²SCAN+D4", "program": "our DFT code", "values": {"volume": 18.5, "a": 6.307, "c": 5.583}, "minus_measured": {"volume": -0.12, "a": -0.057, "c": 0.065}, "volume_above_measured_percent": -0.6, "magnetic_order": "antiferromagnetic", "vCPU_hours": 1.2, "longest_run": "Our DFT code, r²SCAN+D4 single point (24 atoms, 72 k-points, spin-polarised, light settings): 48 s on 16 vCPUs (Intel Xeon)"}, {"method": "r²SCAN+rVV10", "program": "our DFT code", "values": {"volume": 18.41, "a": 6.299, "c": 5.568}, "minus_measured": {"volume": -0.21, "a": -0.065, "c": 0.05}, "volume_above_measured_percent": -1.2, "magnetic_order": "antiferromagnetic", "vCPU_hours": 1.0, "longest_run": "Our DFT code, r²SCAN+rVV10 single point (6 atoms, 7×7×7 k-mesh, spin-polarised, light settings): 1.7 min on 4 vCPUs (AMD EPYC)"}], "hybrid functionals": [{"method": "B3LYP", "program": "our DFT code", "values": {"volume": 19.61, "a": 6.367, "c": 5.806}, "minus_measured": {"volume": 0.99, "a": 0.003, "c": 0.288}, "volume_above_measured_percent": 5.3, "magnetic_order": "antiferromagnetic", "vCPU_hours": 43, "longest_run": "Our DFT code, B3LYP relaxation (12 atoms, 108 k-points, spin-polarised, 6 steps): 99 min on 16 vCPUs (Intel Xeon)"}, {"method": "HSE06", "program": "our DFT code", "values": {"volume": 19.31, "a": 6.346, "c": 5.755}, "minus_measured": {"volume": 0.69, "a": -0.018, "c": 0.237}, "volume_above_measured_percent": 3.7, "magnetic_order": "antiferromagnetic", "vCPU_hours": 23, "longest_run": "Our DFT code, HSE06 relaxation (12 atoms, 108 k-points, spin-polarised, 6 steps): 35 min on 16 vCPUs (AMD EPYC)"}, {"method": "HSE06+D3", "program": "our DFT code", "values": {"volume": 18.22, "a": 6.239, "c": 5.616}, "minus_measured": {"volume": -0.4, "a": -0.125, "c": 0.098}, "volume_above_measured_percent": -2.2, "magnetic_order": "antiferromagnetic", "vCPU_hours": 32, "longest_run": "Our DFT code, HSE06+D3 relaxation (12 atoms, 108 k-points, spin-polarised, 7 steps): 72 min on 16 vCPUs (Intel Xeon)"}, {"method": "HSEsol", "program": "our DFT code", "values": {"volume": 18.64, "a": 6.281, "c": 5.669}, "minus_measured": {"volume": 0.02, "a": -0.083, "c": 0.151}, "volume_above_measured_percent": 0.1, "magnetic_order": "antiferromagnetic", "vCPU_hours": 22, "longest_run": "Our DFT code, HSEsol relaxation (12 atoms, 108 k-points, spin-polarised, 6 steps): 30 min on 16 vCPUs (Intel Xeon)"}, {"method": "PBE0", "program": "our DFT code", "values": {"volume": 19.4, "a": 6.35, "c": 5.772}, "minus_measured": {"volume": 0.78, "a": -0.014, "c": 0.254}, "volume_above_measured_percent": 4.2, "magnetic_order": "antiferromagnetic", "vCPU_hours": 32, "longest_run": "Our DFT code, PBE0 relaxation (12 atoms, 108 k-points, spin-polarised, 5 steps): 58 min on 16 vCPUs (Intel Xeon)"}, {"method": "r²SCAN0", "program": "our DFT code", "values": {"volume": 19.87, "a": 6.39, "c": 5.839}, "minus_measured": {"volume": 1.25, "a": 0.026, "c": 0.321}, "volume_above_measured_percent": 6.7, "magnetic_order": "ferrimagnetic", "vCPU_hours": 25, "longest_run": "Our DFT code, r²SCAN0 relaxation (12 atoms, 108 k-points, spin-polarised, 6 steps): 30 min on 16 vCPUs (AMD EPYC)"}, {"method": "r²SCANh", "program": "our DFT code", "values": {"volume": 19.13, "a": 6.34, "c": 5.71}, "minus_measured": {"volume": 0.51, "a": -0.024, "c": 0.192}, "volume_above_measured_percent": 2.7, "magnetic_order": "antiferromagnetic", "vCPU_hours": 18, "longest_run": "Our DFT code, r²SCANh relaxation (12 atoms, 108 k-points, spin-polarised, 6 steps): 32 min on 16 vCPUs (AMD EPYC)"}]}, "without_a_value": [{"methods": ["AM05 in VASP", "OFR2 in VASP"], "why": "It gave no result. The electrons did not reach self-consistency."}, {"methods": ["LAK in VASP", "MS2 in VASP"], "why": "It gave no result. The electrons settled in another state when the bands were calculated."}, {"methods": ["PBE+U in our DFT code"], "why": "Our set-up doesn't run it: PBE+U's Hubbard U and elements' energies were fitted to oxides, and don't hold in an alloy."}, {"methods": ["SCAN in VASP"], "why": "Our set-up doesn't run it."}]}